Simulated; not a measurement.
{"formula": "KInS2", "space_group": "C2/c", "property": "cell", "units": {"volume": "Å³ per atom", "a": "Å", "b": "Å", "c": "Å", "β": "degrees"}, "notes": ["The measured volume is a single paper's, mostly at room temperature, and other papers' can differ from it by 1 or 2%.", "A calculated cell leaves out zero-point and thermal expansion, unless its method names them.", "The starting structure is a measured one from the Crystallography Open Database, with 32 atoms in the primitive cell.", "The measured cell has been carried to the calculated one's setting, which needn't be its paper's.", "A method without structure_from relaxed the crystal itself. Its time sums all of its runs on this crystal, with any search of magnetic orders. A method with structure_from starts from that ground state, whose runs its time leaves out, and so does one with relaxed_again_from, which then relaxes the crystal by its own method. Runs on elements and free atoms, which many crystals share, are mostly left out too. Machines differ, so like runs' times can differ severalfold. K-points are counted before symmetry."], "measured": [{"quantity": "volume", "value": 27.91, "conditions": "at an unlisted temperature", "source": "Eisenmann and Hofmann, Zeitschrift für Kristallographie 195, 318, 1991; COD 8104474"}, {"quantity": "a", "value": 11.003, "conditions": "at an unlisted temperature", "source": "Eisenmann and Hofmann, Zeitschrift für Kristallographie 195, 318, 1991; COD 8104474"}, {"quantity": "b", "value": 10.995, "conditions": "at an unlisted temperature", "source": "Eisenmann and Hofmann, Zeitschrift für Kristallographie 195, 318, 1991; COD 8104474"}, {"quantity": "c", "value": 15.021, "conditions": "at an unlisted temperature", "source": "Eisenmann and Hofmann, Zeitschrift für Kristallographie 195, 318, 1991; COD 8104474"}, {"quantity": "β", "value": 100.6, "conditions": "at an unlisted temperature", "source": "Eisenmann and Hofmann, Zeitschrift für Kristallographie 195, 318, 1991; COD 8104474"}], "calculated": {"the local density approximation": [{"method": "LDA", "program": "our DFT code", "values": {"volume": 26.27, "a": 10.815, "b": 10.813, "c": 14.733, "β": 102.6}, "minus_measured": {"volume": -1.64, "a": -0.188, "b": -0.182, "c": -0.288, "β": 2.0}, "volume_above_measured_percent": -5.9, "vCPU_hours": 0.35, "longest_run": "Our DFT code, LDA single point (32 atoms, 16 k-points, spin-polarised): 26 s on 16 vCPUs (Intel Xeon)"}], "GGAs": [{"method": "AM05", "program": "VASP 6.6.1", "values": {"volume": 28.56, "a": 11.087, "b": 11.088, "c": 15.126, "β": 100.6}, "minus_measured": {"volume": 0.65, "a": 0.084, "b": 0.093, "c": 0.105, "β": 0.0}, "volume_above_measured_percent": 2.3}, {"method": "BLYP", "program": "our DFT code", "values": {"volume": 31.2, "a": 11.456, "b": 11.435, "c": 15.512, "β": 100.71}, "minus_measured": {"volume": 3.29, "a": 0.453, "b": 0.44, "c": 0.491, "β": 0.11}, "volume_above_measured_percent": 11.8, "vCPU_hours": 0.39, "longest_run": "Our DFT code, BLYP single point (32 atoms, 12 k-points, spin-polarised): 58 s on 4 vCPUs (Intel Xeon)"}, {"method": "PBE", "program": "VASP 6.6.1", "values": {"volume": 29.32, "a": 11.193, "b": 11.196, "c": 15.246, "β": 100.78}, "minus_measured": {"volume": 1.41, "a": 0.19, "b": 0.201, "c": 0.225, "β": 0.18}, "volume_above_measured_percent": 5.1}, {"method": "PBE", "program": "our DFT code", "values": {"volume": 29.41, "a": 11.203, "b": 11.199, "c": 15.296, "β": 101.28}, "minus_measured": {"volume": 1.5, "a": 0.2, "b": 0.204, "c": 0.275, "β": 0.68}, "volume_above_measured_percent": 5.4, "vCPU_hours": 0.38, "longest_run": "Our DFT code, PBE single point (32 atoms, 12 k-points, spin-polarised): 57 s on 4 vCPUs (Intel Xeon)"}, {"method": "PBEsol", "program": "our DFT code", "values": {"volume": 27.78, "a": 10.989, "b": 10.98, "c": 15.033, "β": 101.46}, "minus_measured": {"volume": -0.13, "a": -0.014, "b": -0.015, "c": 0.012, "β": 0.86}, "volume_above_measured_percent": -0.5, "vCPU_hours": 0.28, "longest_run": "Our DFT code, PBEsol single point (32 atoms, 12 k-points, spin-polarised): 56 s on 4 vCPUs (Intel Xeon)"}, {"method": "PBEsol", "program": "VASP 6.6.1", "values": {"volume": 27.74, "a": 10.986, "b": 10.985, "c": 14.968, "β": 100.62}, "minus_measured": {"volume": -0.17, "a": -0.017, "b": -0.01, "c": -0.053, "β": 0.02}, "volume_above_measured_percent": -0.6}, {"method": "revPBE", "program": "our DFT code", "values": {"volume": 30.92, "a": 11.372, "b": 11.371, "c": 15.569, "β": 100.62}, "minus_measured": {"volume": 3.01, "a": 0.369, "b": 0.376, "c": 0.548, "β": 0.02}, "volume_above_measured_percent": 10.8, "vCPU_hours": 0.3, "longest_run": "Our DFT code, revPBE single point (32 atoms, 12 k-points, spin-polarised): 56 s on 4 vCPUs (Intel Xeon)"}, {"method": "RPBE", "program": "our DFT code", "values": {"volume": 31.27, "a": 11.415, "b": 11.415, "c": 15.624, "β": 100.62}, "minus_measured": {"volume": 3.36, "a": 0.412, "b": 0.42, "c": 0.603, "β": 0.02}, "volume_above_measured_percent": 12.0, "vCPU_hours": 0.39, "longest_run": "Our DFT code, RPBE single point (32 atoms, 12 k-points, spin-polarised): 57 s on 4 vCPUs (Intel Xeon)"}], "GGAs with dispersion forces": [{"method": "BEEF-vdW", "program": "VASP 6.6.1", "values": {"volume": 29.72, "a": 11.237, "b": 11.238, "c": 15.327, "β": 100.69}, "minus_measured": {"volume": 1.81, "a": 0.234, "b": 0.243, "c": 0.306, "β": 0.09}, "volume_above_measured_percent": 6.5}, {"method": "optB86b-vdW", "program": "VASP 6.6.1", "values": {"volume": 27.94, "a": 11.012, "b": 11.011, "c": 15.01, "β": 100.7}, "minus_measured": {"volume": 0.03, "a": 0.009, "b": 0.016, "c": -0.011, "β": 0.1}, "volume_above_measured_percent": 0.1}, {"method": "optB88-vdW", "program": "VASP 6.6.1", "values": {"volume": 28.27, "a": 11.068, "b": 11.066, "c": 15.041, "β": 100.81}, "minus_measured": {"volume": 0.36, "a": 0.065, "b": 0.071, "c": 0.02, "β": 0.21}, "volume_above_measured_percent": 1.3}, {"method": "PBE+D3", "program": "our DFT code", "values": {"volume": 27.81, "a": 10.994, "b": 10.992, "c": 15.064, "β": 102.16}, "minus_measured": {"volume": -0.1, "a": -0.009, "b": -0.003, "c": 0.043, "β": 1.56}, "volume_above_measured_percent": -0.4, "vCPU_hours": 0.36, "longest_run": "Our DFT code, PBE+D3 single point (32 atoms, 12 k-points, spin-polarised): 53 s on 4 vCPUs (Intel Xeon)"}, {"method": "rev-vdW-DF2", "program": "VASP 6.6.1", "values": {"volume": 28.07, "a": 11.033, "b": 11.033, "c": 15.019, "β": 100.71}, "minus_measured": {"volume": 0.16, "a": 0.03, "b": 0.038, "c": -0.002, "β": 0.11}, "volume_above_measured_percent": 0.6}, {"method": "revPBE+D3", "program": "our DFT code", "values": {"volume": 27.73, "a": 10.959, "b": 10.961, "c": 14.929, "β": 98.29}, "minus_measured": {"volume": -0.18, "a": -0.044, "b": -0.034, "c": -0.092, "β": -2.31}, "volume_above_measured_percent": -0.7, "vCPU_hours": 0.4, "longest_run": "Our DFT code, revPBE+D3 single point (32 atoms, 12 k-points, spin-polarised): 57 s on 4 vCPUs (Intel Xeon)"}, {"method": "rVV10", "program": "VASP 6.6.1", "values": {"volume": 28.44, "a": 11.102, "b": 11.102, "c": 15.032, "β": 100.73}, "minus_measured": {"volume": 0.53, "a": 0.099, "b": 0.107, "c": 0.011, "β": 0.13}, "volume_above_measured_percent": 1.9}, {"method": "vdW-DF-cx", "program": "VASP 6.6.1", "values": {"volume": 27.94, "a": 10.992, "b": 10.994, "c": 15.057, "β": 100.61}, "minus_measured": {"volume": 0.03, "a": -0.011, "b": -0.001, "c": 0.036, "β": 0.01}, "volume_above_measured_percent": 0.1}, {"method": "vdW-DF2", "program": "VASP 6.6.1", "values": {"volume": 30.21, "a": 11.348, "b": 11.346, "c": 15.294, "β": 100.89}, "minus_measured": {"volume": 2.3, "a": 0.345, "b": 0.351, "c": 0.273, "β": 0.29}, "volume_above_measured_percent": 8.3}, {"method": "vdW-DF3-opt2", "program": "VASP 6.6.1", "values": {"volume": 27.81, "a": 11.003, "b": 11.003, "c": 14.964, "β": 100.74}, "minus_measured": {"volume": -0.1, "a": 0.0, "b": 0.008, "c": -0.057, "β": 0.14}, "volume_above_measured_percent": -0.4}], "meta-GGAs": [{"method": "LAK", "program": "VASP 6.6.1", "values": {"volume": 28.64, "a": 11.158, "b": 11.155, "c": 14.995, "β": 100.79}, "minus_measured": {"volume": 0.73, "a": 0.155, "b": 0.16, "c": -0.026, "β": 0.19}, "volume_above_measured_percent": 2.6}, {"method": "MS2", "program": "VASP 6.6.1", "values": {"volume": 28.34, "a": 11.069, "b": 11.071, "c": 15.061, "β": 100.67}, "minus_measured": {"volume": 0.43, "a": 0.066, "b": 0.076, "c": 0.04, "β": 0.07}, "volume_above_measured_percent": 1.5}, {"method": "revTPSS", "program": "VASP 6.6.1", "values": {"volume": 28.75, "a": 11.102, "b": 11.104, "c": 15.186, "β": 100.63}, "minus_measured": {"volume": 0.84, "a": 0.099, "b": 0.109, "c": 0.165, "β": 0.03}, "volume_above_measured_percent": 3.0}, {"method": "r²SCAN", "program": "our DFT code", "values": {"volume": 28.41, "a": 11.081, "b": 11.079, "c": 15.093, "β": 101.12}, "minus_measured": {"volume": 0.5, "a": 0.078, "b": 0.084, "c": 0.072, "β": 0.52}, "volume_above_measured_percent": 1.8, "vCPU_hours": 0.43, "longest_run": "Our DFT code, r²SCAN single point with band energies (32 atoms, 12 k-points, bands at 42 k-points): 18 s on 16 vCPUs (AMD EPYC)"}, {"method": "r²SCAN", "program": "VASP 6.6.1", "values": {"volume": 28.38, "a": 11.077, "b": 11.079, "c": 15.061, "β": 100.69}, "minus_measured": {"volume": 0.47, "a": 0.074, "b": 0.084, "c": 0.04, "β": 0.09}, "volume_above_measured_percent": 1.7}, {"method": "r²SCAN", "program": "ABINIT 10.8.3", "values": {"volume": 28.48, "a": 11.089, "b": 11.087, "c": 15.086, "β": 100.65}, "minus_measured": {"volume": 0.57, "a": 0.086, "b": 0.092, "c": 0.065, "β": 0.05}, "volume_above_measured_percent": 2.0}, {"method": "r²SCAN+D3", "program": "our DFT code", "values": {"volume": 27.7, "a": 10.994, "b": 10.992, "c": 14.983, "β": 101.72}, "minus_measured": {"volume": -0.21, "a": -0.009, "b": -0.003, "c": -0.038, "β": 1.12}, "volume_above_measured_percent": -0.7, "vCPU_hours": 0.38, "longest_run": "Our DFT code, r²SCAN+D3 single point (32 atoms, 48 k-points): 32 s on 16 vCPUs (Intel Xeon)"}, {"method": "r²SCAN+D4", "program": "our DFT code", "values": {"volume": 27.97, "a": 11.028, "b": 11.026, "c": 15.017, "β": 101.4}, "minus_measured": {"volume": 0.06, "a": 0.025, "b": 0.031, "c": -0.004, "β": 0.8}, "volume_above_measured_percent": 0.2, "vCPU_hours": 0.53, "longest_run": "Our DFT code, r²SCAN+D4 single point with band energies (32 atoms, 12 k-points, bands at 15 k-points): 27 s on 16 vCPUs (Intel Xeon)"}, {"method": "r²SCAN+rVV10", "program": "our DFT code", "values": {"volume": 27.72, "a": 10.991, "b": 10.99, "c": 14.999, "β": 101.72}, "minus_measured": {"volume": -0.19, "a": -0.012, "b": -0.005, "c": -0.022, "β": 1.12}, "volume_above_measured_percent": -0.7, "vCPU_hours": 0.46, "longest_run": "Our DFT code, r²SCAN+rVV10 relaxation (32 atoms, 12 k-points, 6 steps): 34 s on 16 vCPUs (Intel Xeon)"}, {"method": "SCAN", "program": "VASP 6.6.1", "values": {"volume": 28.06, "a": 11.041, "b": 11.041, "c": 14.991, "β": 100.65}, "minus_measured": {"volume": 0.15, "a": 0.038, "b": 0.046, "c": -0.03, "β": 0.05}, "volume_above_measured_percent": 0.5}], "hybrid functionals": [{"method": "B3LYP", "program": "our DFT code", "values": {"volume": 29.98, "a": 11.298, "b": 11.298, "c": 15.306, "β": 100.86}, "minus_measured": {"volume": 2.07, "a": 0.295, "b": 0.303, "c": 0.285, "β": 0.26}, "volume_above_measured_percent": 7.4, "vCPU_hours": 1.3, "longest_run": "Our DFT code, B3LYP relaxation (32 atoms, 9 k-points, 5 steps): 68 s on 32 vCPUs (Intel Xeon)"}, {"method": "HSE06", "program": "our DFT code", "values": {"volume": 28.7, "a": 11.115, "b": 11.113, "c": 15.144, "β": 100.92}, "minus_measured": {"volume": 0.79, "a": 0.112, "b": 0.118, "c": 0.123, "β": 0.32}, "volume_above_measured_percent": 2.8, "vCPU_hours": 1.2, "longest_run": "Our DFT code, HSE06 relaxation (32 atoms, 9 k-points, 4 steps): 41 s on 32 vCPUs (AMD EPYC)"}, {"method": "HSE06", "program": "VASP 6.6.1", "values": {"volume": 28.72, "a": 11.124, "b": 11.125, "c": 15.113, "β": 100.69}, "minus_measured": {"volume": 0.81, "a": 0.121, "b": 0.13, "c": 0.092, "β": 0.09}, "volume_above_measured_percent": 2.9}, {"method": "HSE06+D3", "program": "our DFT code", "values": {"volume": 26.74, "a": 10.876, "b": 10.874, "c": 14.864, "β": 103.21}, "minus_measured": {"volume": -1.17, "a": -0.127, "b": -0.121, "c": -0.157, "β": 2.61}, "volume_above_measured_percent": -4.2, "vCPU_hours": 1.2, "longest_run": "Our DFT code, r²SCAN+rVV10 single point with band energies (32 atoms, 16 k-points, bands at 51 k-points): 53 s on 16 vCPUs (Intel Xeon)"}, {"method": "HSEsol", "program": "our DFT code", "values": {"volume": 27.63, "a": 10.965, "b": 10.963, "c": 14.985, "β": 101.03}, "minus_measured": {"volume": -0.28, "a": -0.038, "b": -0.032, "c": -0.036, "β": 0.43}, "volume_above_measured_percent": -1.0, "vCPU_hours": 6.1, "longest_run": "Our DFT code, HSEsol relaxation (32 atoms, 9 k-points, 4 steps): 8.3 min on 32 vCPUs (AMD EPYC)"}, {"method": "PBE0", "program": "our DFT code", "values": {"volume": 28.62, "a": 11.104, "b": 11.102, "c": 15.133, "β": 100.88}, "minus_measured": {"volume": 0.71, "a": 0.101, "b": 0.107, "c": 0.112, "β": 0.28}, "volume_above_measured_percent": 2.6, "vCPU_hours": 1.6, "longest_run": "Our DFT code, PBE0 relaxation (32 atoms, 9 k-points, 4 steps): 74 s on 32 vCPUs (Intel Xeon)"}, {"method": "r²SCAN0", "program": "our DFT code", "values": {"volume": 28.11, "a": 11.042, "b": 11.041, "c": 15.031, "β": 100.91}, "minus_measured": {"volume": 0.2, "a": 0.039, "b": 0.046, "c": 0.01, "β": 0.31}, "volume_above_measured_percent": 0.7, "vCPU_hours": 1.5, "longest_run": "Our DFT code, r²SCAN0 single point with band energies (32 atoms, 12 k-points, bands at 1 k-point): 57 s on 32 vCPUs (Intel Xeon)"}, {"method": "r²SCANh", "program": "our DFT code", "values": {"volume": 28.28, "a": 11.062, "b": 11.06, "c": 15.067, "β": 100.94}, "minus_measured": {"volume": 0.37, "a": 0.059, "b": 0.065, "c": 0.046, "β": 0.34}, "volume_above_measured_percent": 1.3, "vCPU_hours": 1.1, "longest_run": "Our DFT code, r²SCANh relaxation (32 atoms, 9 k-points, 4 steps): 36 s on 32 vCPUs (AMD EPYC)"}]}, "without_a_value": [{"methods": ["r²SCAN-L in VASP"], "why": "Our set-up doesn't run it."}, {"methods": ["OFR2 in VASP"], "why": "Our set-up doesn't run it."}]}